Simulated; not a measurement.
{"formula": "CuGaSe2", "space_group": "I-42d", "property": "sound and Debye temperature", "units": {"Debye temperature": "K"}, "notes": ["The starting structure is a measured one from the Crystallography Open Database, with 8 atoms in the primitive cell.", "A method without structure_from relaxed the crystal itself. Its time sums all of its runs on this crystal, with any search of magnetic orders. A method with structure_from starts from that ground state, whose runs its time leaves out, and so does one with relaxed_again_from, which then relaxes the crystal by its own method. Runs on elements and free atoms, which many crystals share, are mostly left out too. Machines differ, so like runs' times can differ severalfold. K-points are counted before symmetry."], "measured": [{"quantity": "Debye temperature", "value": 262, "conditions": "from the heat capacity", "source": "quoted by Toher et al., arXiv:1407.7789, 2014"}], "calculated": {"the local density approximation": [{"method": "LDA, from the elastic constants", "program": "our DFT code", "structure_from": "LDA", "calculation": "Christoffel's equation for sound", "values": {"Debye temperature": 287}, "minus_measured": {"Debye temperature": 25}, "vCPU_hours": 3.2, "longest_run": "Our DFT code, LDA relaxation in a fixed cell for the elastic constants (8 atoms, 12×12×12 k-mesh, 5 steps): 4.6 min on 16 vCPUs (Intel Xeon)"}], "GGAs": [{"method": "AM05, from the elastic constants", "program": "VASP 6.6.1", "structure_from": "AM05", "calculation": "Christoffel's equation for sound", "values": {"Debye temperature": 280}, "minus_measured": {"Debye temperature": 18}}, {"method": "BLYP, from the elastic constants", "program": "our DFT code", "structure_from": "BLYP", "calculation": "Christoffel's equation for sound", "values": {"Debye temperature": 264}, "minus_measured": {"Debye temperature": 2}, "vCPU_hours": 2.3, "longest_run": "Our DFT code, BLYP relaxation in a fixed cell for the elastic constants (8 atoms, 12×12×12 k-mesh, 5 steps): 3.9 min on 16 vCPUs (Intel Xeon)"}, {"method": "PBE, from the elastic constants", "program": "our DFT code", "structure_from": "PBE", "calculation": "Christoffel's equation for sound", "values": {"Debye temperature": 270}, "minus_measured": {"Debye temperature": 8}, "vCPU_hours": 3.0, "longest_run": "Our DFT code, PBE relaxation in a fixed cell for the elastic constants (8 atoms, 12×12×12 k-mesh, 6 steps): 5.2 min on 16 vCPUs (Intel Xeon)"}, {"method": "PBEsol, from the elastic constants", "program": "our DFT code", "structure_from": "PBEsol", "calculation": "Christoffel's equation for sound", "values": {"Debye temperature": 278}, "minus_measured": {"Debye temperature": 16}, "vCPU_hours": 2.9, "longest_run": "Our DFT code, PBEsol relaxation in a fixed cell for the elastic constants (8 atoms, 12×12×12 k-mesh, 4 steps): 5.4 min on 16 vCPUs (Intel Xeon)"}, {"method": "revPBE, from the elastic constants", "program": "our DFT code", "structure_from": "revPBE", "calculation": "Christoffel's equation for sound", "values": {"Debye temperature": 266}, "minus_measured": {"Debye temperature": 4}, "vCPU_hours": 2.1, "longest_run": "Our DFT code, revPBE relaxation in a fixed cell for the elastic constants (8 atoms, 12×12×12 k-mesh, 6 steps): 2.6 min on 16 vCPUs (AMD EPYC)"}, {"method": "RPBE, from the elastic constants", "program": "our DFT code", "structure_from": "RPBE", "calculation": "Christoffel's equation for sound", "values": {"Debye temperature": 264}, "minus_measured": {"Debye temperature": 2}, "vCPU_hours": 2.7, "longest_run": "Our DFT code, RPBE relaxation in a fixed cell for the elastic constants (8 atoms, 12×12×12 k-mesh, 6 steps): 4.4 min on 16 vCPUs (Intel Xeon)"}], "GGAs with dispersion forces": [{"method": "BEEF-vdW, from the elastic constants", "program": "VASP 6.6.1", "structure_from": "BEEF-vdW", "calculation": "Christoffel's equation for sound", "values": {"Debye temperature": 260}, "minus_measured": {"Debye temperature": -2}}, {"method": "optB86b-vdW, from the elastic constants", "program": "VASP 6.6.1", "structure_from": "optB86b-vdW", "calculation": "Christoffel's equation for sound", "values": {"Debye temperature": 265}, "minus_measured": {"Debye temperature": 3}}, {"method": "optB88-vdW, from the elastic constants", "program": "VASP 6.6.1", "structure_from": "optB88-vdW", "calculation": "Christoffel's equation for sound", "values": {"Debye temperature": 263}, "minus_measured": {"Debye temperature": 1}}, {"method": "PBE+D3, from the elastic constants", "program": "our DFT code", "structure_from": "PBE+D3", "calculation": "Christoffel's equation for sound", "values": {"Debye temperature": 271}, "minus_measured": {"Debye temperature": 9}, "vCPU_hours": 2.5, "longest_run": "Our DFT code, PBE+D3 relaxation in a fixed cell for the elastic constants (8 atoms, 12×12×12 k-mesh, 5 steps): 3.4 min on 16 vCPUs (Intel Xeon)"}, {"method": "rev-vdW-DF2, from the elastic constants", "program": "VASP 6.6.1", "structure_from": "rev-vdW-DF2", "calculation": "Christoffel's equation for sound", "values": {"Debye temperature": 265}, "minus_measured": {"Debye temperature": 3}}, {"method": "revPBE+D3, from the elastic constants", "program": "our DFT code", "structure_from": "revPBE+D3", "calculation": "Christoffel's equation for sound", "values": {"Debye temperature": 267}, "minus_measured": {"Debye temperature": 5}, "vCPU_hours": 2.0, "longest_run": "Our DFT code, revPBE+D3 relaxation in a fixed cell for the elastic constants (8 atoms, 12×12×12 k-mesh, 5 steps): 2.2 min on 16 vCPUs (AMD EPYC)"}, {"method": "rVV10, from the elastic constants", "program": "VASP 6.6.1", "structure_from": "rVV10", "calculation": "Christoffel's equation for sound", "values": {"Debye temperature": 261}, "minus_measured": {"Debye temperature": -1}}, {"method": "vdW-DF-cx, from the elastic constants", "program": "VASP 6.6.1", "structure_from": "vdW-DF-cx", "calculation": "Christoffel's equation for sound", "values": {"Debye temperature": 266}, "minus_measured": {"Debye temperature": 4}}, {"method": "vdW-DF2, from the elastic constants", "program": "VASP 6.6.1", "structure_from": "vdW-DF2", "calculation": "Christoffel's equation for sound", "values": {"Debye temperature": 246}, "minus_measured": {"Debye temperature": -16}}, {"method": "vdW-DF3-opt2, from the elastic constants", "program": "VASP 6.6.1", "structure_from": "vdW-DF3-opt2", "calculation": "Christoffel's equation for sound", "values": {"Debye temperature": 266}, "minus_measured": {"Debye temperature": 4}}], "meta-GGAs": [{"method": "LAK, from the elastic constants", "program": "VASP 6.6.1", "structure_from": "LAK", "calculation": "Christoffel's equation for sound", "values": {"Debye temperature": 292}, "minus_measured": {"Debye temperature": 30}}, {"method": "MS2, from the elastic constants", "program": "VASP 6.6.1", "structure_from": "MS2", "calculation": "Christoffel's equation for sound", "values": {"Debye temperature": 278}, "minus_measured": {"Debye temperature": 16}}, {"method": "OFR2, from the elastic constants", "program": "VASP 6.6.1", "structure_from": "OFR2", "calculation": "Christoffel's equation for sound", "values": {"Debye temperature": 279}, "minus_measured": {"Debye temperature": 17}}, {"method": "revTPSS, from the elastic constants", "program": "VASP 6.6.1", "structure_from": "revTPSS", "calculation": "Christoffel's equation for sound", "values": {"Debye temperature": 265}, "minus_measured": {"Debye temperature": 3}}, {"method": "r²SCAN+D3, from the elastic constants", "program": "our DFT code", "structure_from": "r²SCAN+D3", "calculation": "Christoffel's equation for sound", "values": {"Debye temperature": 284}, "minus_measured": {"Debye temperature": 22}, "vCPU_hours": 0.85, "longest_run": "Our DFT code, r²SCAN+D3 relaxation in a fixed cell for the elastic constants (8 atoms, 288 k-points, 5 steps): 58 s on 16 vCPUs (Intel Xeon)"}, {"method": "r²SCAN+D4, from the elastic constants", "program": "our DFT code", "structure_from": "r²SCAN+D4", "calculation": "Christoffel's equation for sound", "values": {"Debye temperature": 284}, "minus_measured": {"Debye temperature": 22}, "vCPU_hours": 1.5, "longest_run": "Our DFT code, r²SCAN+D4 relaxation in a fixed cell for the elastic constants (8 atoms, 288 k-points, 5 steps): 3.1 min on 16 vCPUs (Intel Xeon)"}, {"method": "r²SCAN+rVV10, from the elastic constants", "program": "our DFT code", "structure_from": "r²SCAN+rVV10", "calculation": "Christoffel's equation for sound", "values": {"Debye temperature": 283}, "minus_measured": {"Debye temperature": 21}, "vCPU_hours": 1.5, "longest_run": "Our DFT code, r²SCAN+rVV10 relaxation in a fixed cell for the elastic constants (8 atoms, 288 k-points, 5 steps): 3.0 min on 16 vCPUs (Intel Xeon)"}, {"method": "r²SCAN, from the elastic constants", "program": "our DFT code", "structure_from": "r²SCAN", "calculation": "Christoffel's equation for sound", "values": {"Debye temperature": 284}, "minus_measured": {"Debye temperature": 22}, "vCPU_hours": 0.75, "longest_run": "Our DFT code, r²SCAN relaxation in a fixed cell for the elastic constants (8 atoms, 288 k-points, 5 steps): 54 s on 16 vCPUs (Intel Xeon)"}, {"method": "r²SCAN, from the elastic constants", "program": "VASP 6.6.1", "structure_from": "r²SCAN", "calculation": "Christoffel's equation for sound", "values": {"Debye temperature": 284}, "minus_measured": {"Debye temperature": 22}}, {"method": "SCAN, from the elastic constants", "program": "VASP 6.6.1", "structure_from": "SCAN", "calculation": "Christoffel's equation for sound", "values": {"Debye temperature": 284}, "minus_measured": {"Debye temperature": 22}}], "hybrid functionals": [{"method": "B3LYP, from the polycrystal's moduli", "program": "our DFT code", "structure_from": "B3LYP", "calculation": "small strains in a hybrid", "notes": ["Our DFT code strained the relaxed crystal in B3LYP. Its stresses are corrected for a coarse k-mesh by runs of r²SCAN."], "values": {"Debye temperature": 281}, "minus_measured": {"Debye temperature": 19}, "vCPU_hours": 7.1, "longest_run": "Our DFT code, B3LYP relaxation in a fixed cell for the elastic constants (8 atoms, 75 k-points, 4 steps): 4.3 min on 16 vCPUs (AMD EPYC)"}, {"method": "HSE06+D3, from the polycrystal's moduli", "program": "our DFT code", "structure_from": "HSE06+D3", "calculation": "small strains in HSE06", "notes": ["Our DFT code strained the relaxed crystal in HSE06+D3. Its stresses are corrected for a coarse k-mesh by runs of r²SCAN+rVV10."], "values": {"Debye temperature": 284}, "minus_measured": {"Debye temperature": 22}, "vCPU_hours": 4.6, "longest_run": "Our DFT code, HSE06+D3 relaxation in a fixed cell for the elastic constants (8 atoms, 75 k-points, 4 steps): 3.9 min on 16 vCPUs (AMD EPYC)"}, {"method": "HSE06, from the polycrystal's moduli", "program": "our DFT code", "structure_from": "HSE06", "calculation": "small strains in HSE06", "notes": ["Our DFT code strained the relaxed crystal in HSE06. Its stresses are corrected for a coarse k-mesh by runs of r²SCAN."], "values": {"Debye temperature": 283}, "minus_measured": {"Debye temperature": 21}, "vCPU_hours": 4.5, "longest_run": "Our DFT code, HSE06 relaxation in a fixed cell for the elastic constants (8 atoms, 75 k-points, 4 steps): 4.2 min on 16 vCPUs (AMD EPYC)"}, {"method": "HSEsol, from the polycrystal's moduli", "program": "our DFT code", "structure_from": "HSEsol", "calculation": "small strains in a hybrid", "notes": ["Our DFT code strained the relaxed crystal in HSEsol. Its stresses are corrected for a coarse k-mesh by runs of r²SCAN."], "values": {"Debye temperature": 289}, "minus_measured": {"Debye temperature": 27}, "vCPU_hours": 3.9, "longest_run": "Our DFT code, HSEsol relaxation in a fixed cell for the elastic constants (8 atoms, 75 k-points, 4 steps): 3.5 min on 16 vCPUs (AMD EPYC)"}, {"method": "PBE0, from the polycrystal's moduli", "program": "our DFT code", "structure_from": "PBE0", "calculation": "small strains in a hybrid", "notes": ["Our DFT code strained the relaxed crystal in PBE0. Its stresses are corrected for a coarse k-mesh by runs of r²SCAN."], "values": {"Debye temperature": 284}, "minus_measured": {"Debye temperature": 22}, "vCPU_hours": 5.1, "longest_run": "Our DFT code, PBE0 relaxation in a fixed cell for the elastic constants (8 atoms, 75 k-points, 4 steps): 6.2 min on 16 vCPUs (Intel Xeon)"}, {"method": "r²SCAN0, from the polycrystal's moduli", "program": "our DFT code", "structure_from": "r²SCAN0", "calculation": "small strains in a hybrid", "notes": ["Our DFT code strained the relaxed crystal in r²SCAN0. Its stresses are corrected for a coarse k-mesh by runs of r²SCAN."], "values": {"Debye temperature": 290}, "minus_measured": {"Debye temperature": 28}, "vCPU_hours": 5.9, "longest_run": "Our DFT code, r²SCAN0 relaxation in a fixed cell for the elastic constants (8 atoms, 75 k-points, 4 steps): 5.6 min on 16 vCPUs (Intel Xeon)"}, {"method": "r²SCANh, from the polycrystal's moduli", "program": "our DFT code", "structure_from": "r²SCANh", "calculation": "small strains in a hybrid", "notes": ["Our DFT code strained the relaxed crystal in r²SCANh. Its stresses are corrected for a coarse k-mesh by runs of r²SCAN."], "values": {"Debye temperature": 289}, "minus_measured": {"Debye temperature": 27}, "vCPU_hours": 3.7, "longest_run": "Our DFT code, r²SCANh relaxation in a fixed cell for the elastic constants (8 atoms, 75 k-points, 3 steps): 3.5 min on 16 vCPUs (AMD EPYC)"}]}}